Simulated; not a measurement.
{"formula": "Be4B", "space_group": "P4/nmm", "property": "cell", "units": {"volume": "Å³ per atom", "a": "Å", "c": "Å"}, "notes": ["The measured volume is a single paper's, mostly at room temperature, and other papers' can differ from it by 1 or 2%.", "A calculated cell leaves out zero-point and thermal expansion, unless its method names them.", "The starting structure is a measured one from the Crystallography Open Database, with 10 atoms in the primitive cell.", "A method without structure_from relaxed the crystal itself. Its time sums all of its runs on this crystal, with any search of magnetic orders. A method with structure_from starts from that ground state, whose runs its time leaves out, and so does one with relaxed_again_from, which then relaxes the crystal by its own method. Runs on elements and free atoms, which many crystals share, are mostly left out too. Machines differ, so like runs' times can differ severalfold. K-points are counted before symmetry."], "measured": [{"quantity": "volume", "value": 8.0, "conditions": "at an unlisted temperature", "source": "Becher and Schäfer, Zeitschrift für anorganische und allgemeine Chemie, 1962; COD 1511458"}, {"quantity": "a", "value": 3.369, "conditions": "at an unlisted temperature", "source": "Becher and Schäfer, Zeitschrift für anorganische und allgemeine Chemie, 1962; COD 1511458"}, {"quantity": "c", "value": 7.05, "conditions": "at an unlisted temperature", "source": "Becher and Schäfer, Zeitschrift für anorganische und allgemeine Chemie, 1962; COD 1511458"}], "calculated": {"the local density approximation": [{"method": "LDA", "program": "our DFT code", "values": {"volume": 7.52, "a": 3.302, "c": 6.893}, "minus_measured": {"volume": -0.48, "a": -0.067, "c": -0.157}, "volume_above_measured_percent": -6.1, "vCPU_hours": 0.064, "longest_run": "Our DFT code, LDA relaxation (10 atoms, 486 k-points, 6 steps): 9 s on 4 vCPUs (Intel Xeon)"}], "GGAs": [{"method": "AM05", "program": "VASP 6.6.1", "values": {"volume": 7.79, "a": 3.336, "c": 7.002}, "minus_measured": {"volume": -0.21, "a": -0.033, "c": -0.048}, "volume_above_measured_percent": -2.6}, {"method": "BLYP", "program": "our DFT code", "values": {"volume": 7.9, "a": 3.36, "c": 7.002}, "minus_measured": {"volume": -0.1, "a": -0.009, "c": -0.048}, "volume_above_measured_percent": -1.2, "vCPU_hours": 0.064, "longest_run": "Our DFT code, BLYP relaxation (10 atoms, 486 k-points, 6 steps): 9 s on 4 vCPUs (Intel Xeon)"}, {"method": "PBE", "program": "our DFT code", "values": {"volume": 7.85, "a": 3.349, "c": 7}, "minus_measured": {"volume": -0.15, "a": -0.02, "c": -0.05}, "volume_above_measured_percent": -1.9, "vCPU_hours": 0.12, "longest_run": "Our DFT code, PBE relaxation (10 atoms, 1,152 k-points, 6 steps): 16 s on 16 vCPUs (Intel Xeon)"}, {"method": "PBEsol", "program": "our DFT code", "values": {"volume": 7.77, "a": 3.337, "c": 6.978}, "minus_measured": {"volume": -0.23, "a": -0.032, "c": -0.072}, "volume_above_measured_percent": -2.9, "vCPU_hours": 0.063, "longest_run": "Our DFT code, PBEsol relaxation (10 atoms, 486 k-points, 7 steps): 9 s on 4 vCPUs (Intel Xeon)"}, {"method": "revPBE", "program": "our DFT code", "values": {"volume": 8.0, "a": 3.37, "c": 7.05}, "minus_measured": {"volume": 0.0, "a": 0.001, "c": 0.0}, "volume_above_measured_percent": 0.0, "vCPU_hours": 0.066, "longest_run": "Our DFT code, revPBE relaxation (10 atoms, 486 k-points, 8 steps): 10 s on 4 vCPUs (Intel Xeon)"}, {"method": "RPBE", "program": "our DFT code", "values": {"volume": 8.03, "a": 3.374, "c": 7.059}, "minus_measured": {"volume": 0.03, "a": 0.005, "c": 0.009}, "volume_above_measured_percent": 0.4, "vCPU_hours": 0.061, "longest_run": "Our DFT code, RPBE relaxation (10 atoms, 486 k-points, 8 steps): 8 s on 4 vCPUs (Intel Xeon)"}, {"method": "PBEsol, at 300 K with vibrations, on the crystal relaxed again in that", "program": "Our DFT code; the learned potential PET-OMAD; the learned potential PET-MAD; the learned potential PET-OMat", "relaxed_again_from": "r²SCAN", "calculation": "quasi-harmonic phonons", "notes": ["Learned potentials only chose its wavevectors and screened its stability."], "values": {"volume": 7.94}, "details": {"volume": "and 7.77 without them"}, "minus_measured": {"volume": -0.06}, "vCPU_hours": 0.94, "longest_run": "Our DFT code, PBEsol relaxation (10 atoms, 486 k-points, 7 steps): 8 s on 4 vCPUs (Intel Xeon)"}], "GGAs with dispersion forces": [{"method": "BEEF-vdW", "program": "VASP 6.6.1", "values": {"volume": 7.84, "a": 3.342, "c": 7.022}, "minus_measured": {"volume": -0.16, "a": -0.027, "c": -0.028}, "volume_above_measured_percent": -2.0}, {"method": "optB86b-vdW", "program": "VASP 6.6.1", "values": {"volume": 7.84, "a": 3.344, "c": 7.011}, "minus_measured": {"volume": -0.16, "a": -0.025, "c": -0.039}, "volume_above_measured_percent": -2.0}, {"method": "optB88-vdW", "program": "VASP 6.6.1", "values": {"volume": 7.81, "a": 3.342, "c": 6.995}, "minus_measured": {"volume": -0.19, "a": -0.027, "c": -0.055}, "volume_above_measured_percent": -2.4}, {"method": "PBE+D3", "program": "our DFT code", "values": {"volume": 7.47, "a": 3.294, "c": 6.888}, "minus_measured": {"volume": -0.53, "a": -0.075, "c": -0.162}, "volume_above_measured_percent": -6.6, "vCPU_hours": 0.072, "longest_run": "Our DFT code, PBE+D3 relaxation (10 atoms, 486 k-points, 7 steps): 12 s on 4 vCPUs (Intel Xeon)"}, {"method": "rev-vdW-DF2", "program": "VASP 6.6.1", "values": {"volume": 7.81, "a": 3.34, "c": 7.001}, "minus_measured": {"volume": -0.19, "a": -0.029, "c": -0.049}, "volume_above_measured_percent": -2.4}, {"method": "revPBE+D3", "program": "our DFT code", "values": {"volume": 7.23, "a": 3.258, "c": 6.808}, "minus_measured": {"volume": -0.77, "a": -0.111, "c": -0.242}, "volume_above_measured_percent": -9.7, "vCPU_hours": 0.068, "longest_run": "Our DFT code, revPBE+D3 relaxation (10 atoms, 486 k-points, 7 steps): 10 s on 4 vCPUs (Intel Xeon)"}, {"method": "rVV10", "program": "VASP 6.6.1", "values": {"volume": 7.79, "a": 3.341, "c": 6.979}, "minus_measured": {"volume": -0.21, "a": -0.028, "c": -0.071}, "volume_above_measured_percent": -2.6}, {"method": "vdW-DF-cx", "program": "VASP 6.6.1", "values": {"volume": 7.93, "a": 3.358, "c": 7.035}, "minus_measured": {"volume": -0.07, "a": -0.011, "c": -0.015}, "volume_above_measured_percent": -0.9}, {"method": "vdW-DF2", "program": "VASP 6.6.1", "values": {"volume": 7.81, "a": 3.346, "c": 6.971}, "minus_measured": {"volume": -0.19, "a": -0.023, "c": -0.079}, "volume_above_measured_percent": -2.5}, {"method": "vdW-DF3-opt2", "program": "VASP 6.6.1", "values": {"volume": 7.77, "a": 3.335, "c": 6.988}, "minus_measured": {"volume": -0.23, "a": -0.034, "c": -0.062}, "volume_above_measured_percent": -2.9}], "meta-GGAs": [{"method": "LAK", "program": "VASP 6.6.1", "values": {"volume": 7.85, "a": 3.349, "c": 7.003}, "minus_measured": {"volume": -0.15, "a": -0.02, "c": -0.047}, "volume_above_measured_percent": -1.9}, {"method": "MS2", "program": "VASP 6.6.1", "values": {"volume": 7.78, "a": 3.335, "c": 6.992}, "minus_measured": {"volume": -0.22, "a": -0.034, "c": -0.058}, "volume_above_measured_percent": -2.8}, {"method": "revTPSS", "program": "VASP 6.6.1", "values": {"volume": 7.8, "a": 3.337, "c": 7.007}, "minus_measured": {"volume": -0.2, "a": -0.032, "c": -0.043}, "volume_above_measured_percent": -2.5}, {"method": "r²SCAN", "program": "our DFT code", "values": {"volume": 7.85, "a": 3.349, "c": 6.998}, "minus_measured": {"volume": -0.15, "a": -0.02, "c": -0.052}, "volume_above_measured_percent": -1.9, "vCPU_hours": 0.15, "longest_run": "Our DFT code, r²SCAN single point (10 atoms, 128 k-points, spin-polarised): 22 s on 4 vCPUs (Intel Xeon)"}, {"method": "r²SCAN", "program": "VASP 6.6.1", "values": {"volume": 7.87, "a": 3.348, "c": 7.016}, "minus_measured": {"volume": -0.13, "a": -0.021, "c": -0.034}, "volume_above_measured_percent": -1.7}, {"method": "r²SCAN+D3", "program": "our DFT code", "values": {"volume": 7.68, "a": 3.324, "c": 6.948}, "minus_measured": {"volume": -0.32, "a": -0.045, "c": -0.102}, "volume_above_measured_percent": -4.1, "vCPU_hours": 0.13, "longest_run": "Our DFT code, r²SCAN+D3 relaxation (10 atoms, 486 k-points, 9 steps): 13 s on 4 vCPUs (Intel Xeon)"}, {"method": "r²SCAN+D4", "program": "our DFT code", "values": {"volume": 7.78, "a": 3.34, "c": 6.98}, "minus_measured": {"volume": -0.22, "a": -0.029, "c": -0.07}, "volume_above_measured_percent": -2.7, "vCPU_hours": 0.087, "longest_run": "Our DFT code, r²SCAN+D4 relaxation (10 atoms, 486 k-points, 6 steps): 13 s on 4 vCPUs (Intel Xeon)"}, {"method": "r²SCAN+rVV10", "program": "our DFT code", "values": {"volume": 7.84, "a": 3.347, "c": 6.997}, "minus_measured": {"volume": -0.16, "a": -0.022, "c": -0.053}, "volume_above_measured_percent": -2.1, "vCPU_hours": 0.11, "longest_run": "Our DFT code, r²SCAN+rVV10 single point (10 atoms, 128 k-points, spin-polarised): 9 s on 4 vCPUs (Intel Xeon)"}, {"method": "SCAN", "program": "VASP 6.6.1", "values": {"volume": 7.83, "a": 3.342, "c": 7.009}, "minus_measured": {"volume": -0.17, "a": -0.027, "c": -0.041}, "volume_above_measured_percent": -2.2}, {"method": "r²SCAN, at 300 K with vibrations", "program": "Our DFT code; the learned potential PET-OMAD; the learned potential PET-MAD; the learned potential PET-OMat", "structure_from": "r²SCAN", "calculation": "quasi-harmonic phonons", "notes": ["Learned potentials only chose its wavevectors and screened its stability."], "values": {"volume": 8.01}, "details": {"volume": "and 7.85 without them"}, "minus_measured": {"volume": 0.01}, "vCPU_hours": 1.4, "longest_run": "Our DFT code, r²SCAN single point (20 atoms, 200 k-points): 30 s on 16 vCPUs (Intel Xeon)"}], "hybrid functionals": [{"method": "B3LYP", "program": "our DFT code", "values": {"volume": 7.82, "a": 3.342, "c": 6.998}, "minus_measured": {"volume": -0.18, "a": -0.027, "c": -0.052}, "volume_above_measured_percent": -2.3, "vCPU_hours": 0.38, "longest_run": "Our DFT code, B3LYP relaxation (10 atoms, 144 k-points, 5 steps): 56 s on 16 vCPUs (Intel Xeon)"}, {"method": "HSE06", "program": "our DFT code", "values": {"volume": 7.81, "a": 3.339, "c": 7.005}, "minus_measured": {"volume": -0.19, "a": -0.03, "c": -0.045}, "volume_above_measured_percent": -2.4, "vCPU_hours": 0.54, "longest_run": "Our DFT code, HSE06 relaxation (10 atoms, 144 k-points, 4 steps): 93 s on 16 vCPUs (Intel Xeon)"}, {"method": "HSE06+D3", "program": "our DFT code", "values": {"volume": 7.44, "a": 3.286, "c": 6.892}, "minus_measured": {"volume": -0.56, "a": -0.083, "c": -0.158}, "volume_above_measured_percent": -7.0, "vCPU_hours": 0.26, "longest_run": "Our DFT code, HSE06+D3 relaxation (10 atoms, 144 k-points, 6 steps): 33 s on 16 vCPUs (AMD EPYC)"}, {"method": "HSEsol", "program": "our DFT code", "values": {"volume": 7.75, "a": 3.331, "c": 6.986}, "minus_measured": {"volume": -0.25, "a": -0.038, "c": -0.064}, "volume_above_measured_percent": -3.1, "vCPU_hours": 0.35, "longest_run": "Our DFT code, HSEsol relaxation (10 atoms, 144 k-points, 5 steps): 50 s on 16 vCPUs (Intel Xeon)"}, {"method": "PBE0", "program": "our DFT code", "values": {"volume": 7.81, "a": 3.338, "c": 7.005}, "minus_measured": {"volume": -0.19, "a": -0.031, "c": -0.045}, "volume_above_measured_percent": -2.4, "vCPU_hours": 0.65, "longest_run": "Our DFT code, PBE0 relaxation (10 atoms, 144 k-points, 5 steps): 1.9 min on 16 vCPUs (Intel Xeon)"}, {"method": "r²SCAN0", "program": "our DFT code", "values": {"volume": 7.82, "a": 3.339, "c": 7.011}, "minus_measured": {"volume": -0.18, "a": -0.03, "c": -0.039}, "volume_above_measured_percent": -2.3, "vCPU_hours": 0.32, "longest_run": "Our DFT code, r²SCAN0 relaxation (10 atoms, 144 k-points, 5 steps): 43 s on 16 vCPUs (Intel Xeon)"}, {"method": "r²SCANh", "program": "our DFT code", "values": {"volume": 7.84, "a": 3.342, "c": 7.02}, "minus_measured": {"volume": -0.16, "a": -0.027, "c": -0.03}, "volume_above_measured_percent": -2.0, "vCPU_hours": 0.26, "longest_run": "Our DFT code, r²SCANh relaxation (10 atoms, 144 k-points, 4 steps): 30 s on 16 vCPUs (Intel Xeon)"}]}, "without_a_value": [{"methods": ["OFR2 in VASP"], "why": "Our set-up doesn't run it."}, {"methods": ["AFQMC on the volume, on r²SCAN in our DFT code"], "why": "Our set-up doesn't run it: As it's set up here, AFQMC walks closed shells at one k-point, so it takes only an insulator without moments, and this crystal isn't one."}]}